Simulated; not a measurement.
{"formula": "Ca2N", "space_group": "R-3m", "property": "stiffness", "units": {"bulk modulus": "GPa"}, "notes": ["Crystals usually soften as they warm, so a modulus that is measured at room temperature tends to lie below the true one at 0 K.", "The starting structure is a measured one from the Crystallography Open Database, with 3 atoms in the primitive cell.", "A method without structure_from relaxed the crystal itself. Its time sums all of its runs on this crystal, with any search of magnetic orders. A method with structure_from starts from that ground state, whose runs its time leaves out, and so does one with relaxed_again_from, which then relaxes the crystal by its own method. Runs on elements and free atoms, which many crystals share, are mostly left out too. Machines differ, so like runs' times can differ severalfold. K-points are counted before symmetry."], "notes_on_several_methods": [{"methods": ["B3LYP, Hill's mean", "B3LYP, Reuss's bound, as under hydrostatic pressure", "PBE0, Hill's mean", "PBE0, Reuss's bound, as under hydrostatic pressure", "r²SCAN0, Hill's mean", "r²SCAN0, Reuss's bound, as under hydrostatic pressure", "r²SCANh, Hill's mean", "r²SCANh, Reuss's bound, as under hydrostatic pressure"], "note": "With unscreened exchange a metal's shear constants may be further off."}, {"methods": ["B3LYP, Hill's mean", "B3LYP, Reuss's bound, as under hydrostatic pressure", "HSE06+D3, Hill's mean", "HSE06+D3, Reuss's bound, as under hydrostatic pressure", "HSEsol, Hill's mean", "HSEsol, Reuss's bound, as under hydrostatic pressure", "PBE0, Hill's mean", "PBE0, Reuss's bound, as under hydrostatic pressure", "r²SCAN0, Hill's mean", "r²SCAN0, Reuss's bound, as under hydrostatic pressure", "r²SCANh, Hill's mean", "r²SCANh, Reuss's bound, as under hydrostatic pressure"], "note": "Those differ slightly, which adds to the error of any difference between the runs, and can by itself fail a check."}], "measured": [{"quantity": "bulk modulus", "value": 45, "conditions": "give or take 4, compressed without a pressure medium, at room temperature, by x-ray diffraction under pressure, on a powder", "source": "Vajenine et al., Comptes Rendus Chimie, 2005"}], "calculated": {"the local density approximation": [{"method": "LDA, Hill's mean", "program": "our DFT code", "structure_from": "LDA", "calculation": "small strains", "values": {"bulk modulus": 39.2}, "minus_measured": {"bulk modulus": -5.8}, "vCPU_hours": 0.73, "longest_run": "Our DFT code, LDA relaxation in a fixed cell for the elastic constants (3 atoms, 21×21×21 k-mesh, 5 steps): 50 s on 16 vCPUs (AMD EPYC)", "time_is_shared_with": ["LDA, Reuss's bound, as under hydrostatic pressure"]}, {"method": "LDA, Reuss's bound, as under hydrostatic pressure", "program": "our DFT code", "structure_from": "LDA", "calculation": "small strains", "values": {"bulk modulus": 36.5}, "minus_measured": {"bulk modulus": -8.5}, "vCPU_hours": 0.73, "longest_run": "Our DFT code, LDA relaxation in a fixed cell for the elastic constants (3 atoms, 21×21×21 k-mesh, 5 steps): 50 s on 16 vCPUs (AMD EPYC)", "time_is_shared_with": ["LDA, Hill's mean"]}], "GGAs": [{"method": "AM05, Hill's mean", "program": "VASP 6.6.1", "structure_from": "AM05", "calculation": "small strains", "values": {"bulk modulus": 35.9}, "minus_measured": {"bulk modulus": -9.1}}, {"method": "AM05, Reuss's bound, as under hydrostatic pressure", "program": "VASP 6.6.1", "structure_from": "AM05", "calculation": "small strains", "values": {"bulk modulus": 33.4}, "minus_measured": {"bulk modulus": -11.6}}, {"method": "BLYP, Hill's mean", "program": "our DFT code", "structure_from": "BLYP", "calculation": "small strains", "values": {"bulk modulus": 32.9}, "minus_measured": {"bulk modulus": -12.1}, "vCPU_hours": 0.58, "longest_run": "Our DFT code, BLYP relaxation in a fixed cell for the elastic constants (3 atoms, 20×20×20 k-mesh, 5 steps): 50 s on 16 vCPUs (AMD EPYC)", "time_is_shared_with": ["BLYP, Reuss's bound, as under hydrostatic pressure"]}, {"method": "BLYP, Reuss's bound, as under hydrostatic pressure", "program": "our DFT code", "structure_from": "BLYP", "calculation": "small strains", "values": {"bulk modulus": 30.2}, "minus_measured": {"bulk modulus": -14.8}, "vCPU_hours": 0.58, "longest_run": "Our DFT code, BLYP relaxation in a fixed cell for the elastic constants (3 atoms, 20×20×20 k-mesh, 5 steps): 50 s on 16 vCPUs (AMD EPYC)", "time_is_shared_with": ["BLYP, Hill's mean"]}, {"method": "PBE, Hill's mean", "program": "our DFT code", "structure_from": "PBE", "calculation": "small strains", "values": {"bulk modulus": 34.5}, "minus_measured": {"bulk modulus": -10.5}, "vCPU_hours": 0.52, "longest_run": "Our DFT code, PBE relaxation in a fixed cell for the elastic constants (3 atoms, 20×20×20 k-mesh, 4 steps): 39 s on 16 vCPUs (AMD EPYC)", "time_is_shared_with": ["PBE, Reuss's bound, as under hydrostatic pressure"]}, {"method": "PBE, Reuss's bound, as under hydrostatic pressure", "program": "our DFT code", "structure_from": "PBE", "calculation": "small strains", "values": {"bulk modulus": 32.0}, "minus_measured": {"bulk modulus": -13.0}, "vCPU_hours": 0.52, "longest_run": "Our DFT code, PBE relaxation in a fixed cell for the elastic constants (3 atoms, 20×20×20 k-mesh, 4 steps): 39 s on 16 vCPUs (AMD EPYC)", "time_is_shared_with": ["PBE, Hill's mean"]}, {"method": "PBEsol, Hill's mean", "program": "our DFT code", "structure_from": "PBEsol", "calculation": "small strains", "values": {"bulk modulus": 36.3}, "minus_measured": {"bulk modulus": -8.7}, "vCPU_hours": 0.95, "longest_run": "Our DFT code, PBEsol relaxation in a fixed cell for the elastic constants (3 atoms, 21×21×21 k-mesh, 5 steps): 65 s on 16 vCPUs (AMD EPYC)", "time_is_shared_with": ["PBEsol, Reuss's bound, as under hydrostatic pressure"]}, {"method": "PBEsol, Reuss's bound, as under hydrostatic pressure", "program": "our DFT code", "structure_from": "PBEsol", "calculation": "small strains", "values": {"bulk modulus": 33.7}, "minus_measured": {"bulk modulus": -11.3}, "vCPU_hours": 0.95, "longest_run": "Our DFT code, PBEsol relaxation in a fixed cell for the elastic constants (3 atoms, 21×21×21 k-mesh, 5 steps): 65 s on 16 vCPUs (AMD EPYC)", "time_is_shared_with": ["PBEsol, Hill's mean"]}, {"method": "revPBE, Hill's mean", "program": "our DFT code", "structure_from": "revPBE", "calculation": "small strains", "values": {"bulk modulus": 32.6}, "minus_measured": {"bulk modulus": -12.4}, "vCPU_hours": 0.62, "longest_run": "Our DFT code, revPBE relaxation in a fixed cell for the elastic constants (3 atoms, 20×20×20 k-mesh, 4 steps): 45 s on 16 vCPUs (AMD EPYC)", "time_is_shared_with": ["revPBE, Reuss's bound, as under hydrostatic pressure"]}, {"method": "revPBE, Reuss's bound, as under hydrostatic pressure", "program": "our DFT code", "structure_from": "revPBE", "calculation": "small strains", "values": {"bulk modulus": 30.2}, "minus_measured": {"bulk modulus": -14.8}, "vCPU_hours": 0.62, "longest_run": "Our DFT code, revPBE relaxation in a fixed cell for the elastic constants (3 atoms, 20×20×20 k-mesh, 4 steps): 45 s on 16 vCPUs (AMD EPYC)", "time_is_shared_with": ["revPBE, Hill's mean"]}, {"method": "RPBE, Hill's mean", "program": "our DFT code", "structure_from": "RPBE", "calculation": "small strains", "values": {"bulk modulus": 32.2}, "minus_measured": {"bulk modulus": -12.8}, "vCPU_hours": 0.78, "longest_run": "Our DFT code, RPBE relaxation in a fixed cell for the elastic constants (3 atoms, 20×20×20 k-mesh, 5 steps): 71 s on 16 vCPUs (AMD EPYC)", "time_is_shared_with": ["RPBE, Reuss's bound, as under hydrostatic pressure"]}, {"method": "RPBE, Reuss's bound, as under hydrostatic pressure", "program": "our DFT code", "structure_from": "RPBE", "calculation": "small strains", "values": {"bulk modulus": 29.8}, "minus_measured": {"bulk modulus": -15.2}, "vCPU_hours": 0.78, "longest_run": "Our DFT code, RPBE relaxation in a fixed cell for the elastic constants (3 atoms, 20×20×20 k-mesh, 5 steps): 71 s on 16 vCPUs (AMD EPYC)", "time_is_shared_with": ["RPBE, Hill's mean"]}], "GGAs with dispersion forces": [{"method": "BEEF-vdW, Hill's mean", "program": "VASP 6.6.1", "structure_from": "BEEF-vdW", "calculation": "small strains", "values": {"bulk modulus": 34.7}, "minus_measured": {"bulk modulus": -10.3}}, {"method": "BEEF-vdW, Reuss's bound, as under hydrostatic pressure", "program": "VASP 6.6.1", "structure_from": "BEEF-vdW", "calculation": "small strains", "values": {"bulk modulus": 32.4}, "minus_measured": {"bulk modulus": -12.6}}, {"method": "optB86b-vdW, Hill's mean", "program": "VASP 6.6.1", "structure_from": "optB86b-vdW", "calculation": "small strains", "values": {"bulk modulus": 37.1}, "minus_measured": {"bulk modulus": -7.9}}, {"method": "optB86b-vdW, Reuss's bound, as under hydrostatic pressure", "program": "VASP 6.6.1", "structure_from": "optB86b-vdW", "calculation": "small strains", "values": {"bulk modulus": 34.8}, "minus_measured": {"bulk modulus": -10.2}}, {"method": "optB88-vdW, Hill's mean", "program": "VASP 6.6.1", "structure_from": "optB88-vdW", "calculation": "small strains", "values": {"bulk modulus": 37.1}, "minus_measured": {"bulk modulus": -7.9}}, {"method": "optB88-vdW, Reuss's bound, as under hydrostatic pressure", "program": "VASP 6.6.1", "structure_from": "optB88-vdW", "calculation": "small strains", "values": {"bulk modulus": 34.8}, "minus_measured": {"bulk modulus": -10.2}}, {"method": "PBE+D3, Hill's mean", "program": "our DFT code", "structure_from": "PBE+D3", "calculation": "small strains", "values": {"bulk modulus": 37.6}, "minus_measured": {"bulk modulus": -7.4}, "vCPU_hours": 0.63, "longest_run": "Our DFT code, PBE+D3 relaxation in a fixed cell for the elastic constants (3 atoms, 21×21×21 k-mesh, 3 steps): 53 s on 16 vCPUs (AMD EPYC)", "time_is_shared_with": ["PBE+D3, Reuss's bound, as under hydrostatic pressure"]}, {"method": "PBE+D3, Reuss's bound, as under hydrostatic pressure", "program": "our DFT code", "structure_from": "PBE+D3", "calculation": "small strains", "values": {"bulk modulus": 35.5}, "minus_measured": {"bulk modulus": -9.5}, "vCPU_hours": 0.63, "longest_run": "Our DFT code, PBE+D3 relaxation in a fixed cell for the elastic constants (3 atoms, 21×21×21 k-mesh, 3 steps): 53 s on 16 vCPUs (AMD EPYC)", "time_is_shared_with": ["PBE+D3, Hill's mean"]}, {"method": "rev-vdW-DF2, Hill's mean", "program": "VASP 6.6.1", "structure_from": "rev-vdW-DF2", "calculation": "small strains", "values": {"bulk modulus": 36.7}, "minus_measured": {"bulk modulus": -8.3}}, {"method": "rev-vdW-DF2, Reuss's bound, as under hydrostatic pressure", "program": "VASP 6.6.1", "structure_from": "rev-vdW-DF2", "calculation": "small strains", "values": {"bulk modulus": 34.3}, "minus_measured": {"bulk modulus": -10.7}}, {"method": "revPBE+D3, Hill's mean", "program": "our DFT code", "structure_from": "revPBE+D3", "calculation": "small strains", "values": {"bulk modulus": 37.7}, "minus_measured": {"bulk modulus": -7.3}, "vCPU_hours": 0.41, "longest_run": "Our DFT code, revPBE+D3 relaxation in a fixed cell for the elastic constants (3 atoms, 21×21×21 k-mesh, 4 steps): 25 s on 16 vCPUs (AMD EPYC)", "time_is_shared_with": ["revPBE+D3, Reuss's bound, as under hydrostatic pressure"]}, {"method": "revPBE+D3, Reuss's bound, as under hydrostatic pressure", "program": "our DFT code", "structure_from": "revPBE+D3", "calculation": "small strains", "values": {"bulk modulus": 36.0}, "minus_measured": {"bulk modulus": -9.0}, "vCPU_hours": 0.41, "longest_run": "Our DFT code, revPBE+D3 relaxation in a fixed cell for the elastic constants (3 atoms, 21×21×21 k-mesh, 4 steps): 25 s on 16 vCPUs (AMD EPYC)", "time_is_shared_with": ["revPBE+D3, Hill's mean"]}, {"method": "rVV10, Hill's mean", "program": "VASP 6.6.1", "structure_from": "rVV10", "calculation": "small strains", "values": {"bulk modulus": 35.9}, "minus_measured": {"bulk modulus": -9.1}}, {"method": "rVV10, Reuss's bound, as under hydrostatic pressure", "program": "VASP 6.6.1", "structure_from": "rVV10", "calculation": "small strains", "values": {"bulk modulus": 33.4}, "minus_measured": {"bulk modulus": -11.6}}, {"method": "vdW-DF-cx, Hill's mean", "program": "VASP 6.6.1", "structure_from": "vdW-DF-cx", "calculation": "small strains", "values": {"bulk modulus": 36.5}, "minus_measured": {"bulk modulus": -8.5}}, {"method": "vdW-DF-cx, Reuss's bound, as under hydrostatic pressure", "program": "VASP 6.6.1", "structure_from": "vdW-DF-cx", "calculation": "small strains", "values": {"bulk modulus": 34.1}, "minus_measured": {"bulk modulus": -10.9}}, {"method": "vdW-DF2, Hill's mean", "program": "VASP 6.6.1", "structure_from": "vdW-DF2", "calculation": "small strains", "values": {"bulk modulus": 34.4}, "minus_measured": {"bulk modulus": -10.6}}, {"method": "vdW-DF2, Reuss's bound, as under hydrostatic pressure", "program": "VASP 6.6.1", "structure_from": "vdW-DF2", "calculation": "small strains", "values": {"bulk modulus": 31.9}, "minus_measured": {"bulk modulus": -13.1}}, {"method": "vdW-DF3-opt2, Hill's mean", "program": "VASP 6.6.1", "structure_from": "vdW-DF3-opt2", "calculation": "small strains", "values": {"bulk modulus": 37.1}, "minus_measured": {"bulk modulus": -7.9}}, {"method": "vdW-DF3-opt2, Reuss's bound, as under hydrostatic pressure", "program": "VASP 6.6.1", "structure_from": "vdW-DF3-opt2", "calculation": "small strains", "values": {"bulk modulus": 34.7}, "minus_measured": {"bulk modulus": -10.3}}], "meta-GGAs": [{"method": "LAK, Hill's mean", "program": "VASP 6.6.1", "structure_from": "LAK", "calculation": "small strains", "values": {"bulk modulus": 37.3}, "minus_measured": {"bulk modulus": -7.7}}, {"method": "LAK, Reuss's bound, as under hydrostatic pressure", "program": "VASP 6.6.1", "structure_from": "LAK", "calculation": "small strains", "values": {"bulk modulus": 34.7}, "minus_measured": {"bulk modulus": -10.3}}, {"method": "MS2, Hill's mean", "program": "VASP 6.6.1", "structure_from": "MS2", "calculation": "small strains", "values": {"bulk modulus": 36.5}, "minus_measured": {"bulk modulus": -8.5}}, {"method": "MS2, Reuss's bound, as under hydrostatic pressure", "program": "VASP 6.6.1", "structure_from": "MS2", "calculation": "small strains", "values": {"bulk modulus": 33.7}, "minus_measured": {"bulk modulus": -11.3}}, {"method": "OFR2, Hill's mean", "program": "VASP 6.6.1", "structure_from": "OFR2", "calculation": "small strains", "values": {"bulk modulus": 37.5}, "minus_measured": {"bulk modulus": -7.5}}, {"method": "OFR2, Reuss's bound, as under hydrostatic pressure", "program": "VASP 6.6.1", "structure_from": "OFR2", "calculation": "small strains", "values": {"bulk modulus": 35.0}, "minus_measured": {"bulk modulus": -10.0}}, {"method": "revTPSS, Hill's mean", "program": "VASP 6.6.1", "structure_from": "revTPSS", "calculation": "small strains", "values": {"bulk modulus": 35.2}, "minus_measured": {"bulk modulus": -9.8}}, {"method": "revTPSS, Reuss's bound, as under hydrostatic pressure", "program": "VASP 6.6.1", "structure_from": "revTPSS", "calculation": "small strains", "values": {"bulk modulus": 32.6}, "minus_measured": {"bulk modulus": -12.4}}, {"method": "r²SCAN+D3, Hill's mean", "program": "our DFT code", "structure_from": "r²SCAN+D3", "calculation": "small strains", "values": {"bulk modulus": 38.2}, "minus_measured": {"bulk modulus": -6.8}, "vCPU_hours": 1.1, "longest_run": "Our DFT code, r²SCAN+D3 relaxation in a fixed cell for the elastic constants (3 atoms, 21×21×21 k-mesh, 4 steps): 1.7 min on 16 vCPUs (AMD EPYC)", "time_is_shared_with": ["r²SCAN+D3, Reuss's bound, as under hydrostatic pressure"]}, {"method": "r²SCAN+D3, Reuss's bound, as under hydrostatic pressure", "program": "our DFT code", "structure_from": "r²SCAN+D3", "calculation": "small strains", "values": {"bulk modulus": 35.8}, "minus_measured": {"bulk modulus": -9.2}, "vCPU_hours": 1.1, "longest_run": "Our DFT code, r²SCAN+D3 relaxation in a fixed cell for the elastic constants (3 atoms, 21×21×21 k-mesh, 4 steps): 1.7 min on 16 vCPUs (AMD EPYC)", "time_is_shared_with": ["r²SCAN+D3, Hill's mean"]}, {"method": "r²SCAN+D4, Hill's mean", "program": "our DFT code", "structure_from": "r²SCAN+D4", "calculation": "small strains", "values": {"bulk modulus": 37.1}, "minus_measured": {"bulk modulus": -7.9}, "vCPU_hours": 1.0, "longest_run": "Our DFT code, r²SCAN+D4 relaxation in a fixed cell for the elastic constants (3 atoms, 21×21×21 k-mesh, 4 steps): 73 s on 16 vCPUs (AMD EPYC)", "time_is_shared_with": ["r²SCAN+D4, Reuss's bound, as under hydrostatic pressure"]}, {"method": "r²SCAN+D4, Reuss's bound, as under hydrostatic pressure", "program": "our DFT code", "structure_from": "r²SCAN+D4", "calculation": "small strains", "values": {"bulk modulus": 34.6}, "minus_measured": {"bulk modulus": -10.4}, "vCPU_hours": 1.0, "longest_run": "Our DFT code, r²SCAN+D4 relaxation in a fixed cell for the elastic constants (3 atoms, 21×21×21 k-mesh, 4 steps): 73 s on 16 vCPUs (AMD EPYC)", "time_is_shared_with": ["r²SCAN+D4, Hill's mean"]}, {"method": "r²SCAN+rVV10, Hill's mean", "program": "our DFT code", "structure_from": "r²SCAN+rVV10", "calculation": "small strains", "values": {"bulk modulus": 37.4}, "minus_measured": {"bulk modulus": -7.6}, "vCPU_hours": 1.0, "longest_run": "Our DFT code, r²SCAN+rVV10 relaxation in a fixed cell for the elastic constants (3 atoms, 21×21×21 k-mesh, 4 steps): 72 s on 16 vCPUs (AMD EPYC)", "time_is_shared_with": ["r²SCAN+rVV10, Reuss's bound, as under hydrostatic pressure"]}, {"method": "r²SCAN+rVV10, Reuss's bound at 300 K", "program": "Our DFT code; the learned potential PET-OMAD; the learned potential PET-MAD; the learned potential PET-OMat", "structure_from": "r²SCAN+rVV10", "calculation": "quasi-harmonic phonons", "notes": ["Learned potentials only chose its wavevectors and screened its stability."], "values": {"bulk modulus": 33.3}, "details": {"bulk modulus": "and 34.9 at 0 K without vibrations"}, "minus_measured": {"bulk modulus": -11.7}, "vCPU_hours": 9.4, "longest_run": "Our DFT code, r²SCAN+rVV10 single point (15 atoms, 90 k-points): 37 s on 16 vCPUs (AMD EPYC)"}, {"method": "r²SCAN+rVV10, Reuss's bound, as under hydrostatic pressure", "program": "our DFT code", "structure_from": "r²SCAN+rVV10", "calculation": "small strains", "values": {"bulk modulus": 34.9}, "minus_measured": {"bulk modulus": -10.1}, "vCPU_hours": 1.0, "longest_run": "Our DFT code, r²SCAN+rVV10 relaxation in a fixed cell for the elastic constants (3 atoms, 21×21×21 k-mesh, 4 steps): 72 s on 16 vCPUs (AMD EPYC)", "time_is_shared_with": ["r²SCAN+rVV10, Hill's mean"]}, {"method": "r²SCAN, Hill's mean", "program": "our DFT code", "structure_from": "r²SCAN", "calculation": "small strains", "values": {"bulk modulus": 36.5}, "minus_measured": {"bulk modulus": -8.5}, "vCPU_hours": 0.91, "longest_run": "Our DFT code, r²SCAN relaxation in a fixed cell for the elastic constants (3 atoms, 21×21×21 k-mesh, 5 steps): 59 s on 16 vCPUs (AMD EPYC)", "time_is_shared_with": ["r²SCAN, Reuss's bound, as under hydrostatic pressure"]}, {"method": "r²SCAN, Hill's mean", "program": "VASP 6.6.1", "structure_from": "r²SCAN", "calculation": "small strains", "values": {"bulk modulus": 36.6}, "minus_measured": {"bulk modulus": -8.4}}, {"method": "r²SCAN, Reuss's bound, as under hydrostatic pressure", "program": "our DFT code", "structure_from": "r²SCAN", "calculation": "small strains", "values": {"bulk modulus": 33.9}, "minus_measured": {"bulk modulus": -11.1}, "vCPU_hours": 0.91, "longest_run": "Our DFT code, r²SCAN relaxation in a fixed cell for the elastic constants (3 atoms, 21×21×21 k-mesh, 5 steps): 59 s on 16 vCPUs (AMD EPYC)", "time_is_shared_with": ["r²SCAN, Hill's mean"]}, {"method": "r²SCAN, Reuss's bound, as under hydrostatic pressure", "program": "VASP 6.6.1", "structure_from": "r²SCAN", "calculation": "small strains", "values": {"bulk modulus": 34.0}, "minus_measured": {"bulk modulus": -11.0}}, {"method": "SCAN, Hill's mean", "program": "VASP 6.6.1", "structure_from": "SCAN", "calculation": "small strains", "values": {"bulk modulus": 36.7}, "minus_measured": {"bulk modulus": -8.3}}, {"method": "SCAN, Reuss's bound, as under hydrostatic pressure", "program": "VASP 6.6.1", "structure_from": "SCAN", "calculation": "small strains", "values": {"bulk modulus": 33.9}, "minus_measured": {"bulk modulus": -11.1}}], "hybrid functionals": [{"method": "B3LYP, Hill's mean", "program": "our DFT code", "structure_from": "B3LYP", "calculation": "small strains in a hybrid", "notes": ["Our DFT code strained the relaxed crystal in B3LYP. Its stresses are corrected for a coarse k-mesh by runs of r²SCAN."], "values": {"bulk modulus": 35.1}, "minus_measured": {"bulk modulus": -9.9}, "vCPU_hours": 5.9, "longest_run": "Our DFT code, B3LYP relaxation in a fixed cell for the elastic constants (3 atoms, 432 k-points, 3 steps): 4.1 min on 16 vCPUs (AMD EPYC)", "time_is_shared_with": ["B3LYP, Reuss's bound, as under hydrostatic pressure"], "notes_on_the_results": {"notes": ["With 500 k-points on the coarse mesh in place of 432, the bulk and shear moduli are 35.1 and 15.1 GPa, and single strains' stiffnesses move by up to 2%."]}}, {"method": "B3LYP, Reuss's bound, as under hydrostatic pressure", "program": "our DFT code", "structure_from": "B3LYP", "calculation": "small strains in a hybrid", "notes": ["Our DFT code strained the relaxed crystal in B3LYP. Its stresses are corrected for a coarse k-mesh by runs of r²SCAN."], "values": {"bulk modulus": 32.3}, "minus_measured": {"bulk modulus": -12.7}, "vCPU_hours": 5.9, "longest_run": "Our DFT code, B3LYP relaxation in a fixed cell for the elastic constants (3 atoms, 432 k-points, 3 steps): 4.1 min on 16 vCPUs (AMD EPYC)", "time_is_shared_with": ["B3LYP, Hill's mean"], "notes_on_the_results": {"notes": ["With 500 k-points on the coarse mesh in place of 432, the bulk and shear moduli are 35.1 and 15.1 GPa, and single strains' stiffnesses move by up to 2%."]}}, {"method": "HSE06+D3, Hill's mean", "program": "our DFT code", "structure_from": "HSE06+D3", "calculation": "small strains in HSE06", "notes": ["Our DFT code strained the relaxed crystal in HSE06+D3. Its stresses are corrected for a coarse k-mesh by runs of r²SCAN+rVV10."], "values": {"bulk modulus": 40.7}, "minus_measured": {"bulk modulus": -4.3}, "vCPU_hours": 4.7, "longest_run": "Our DFT code, HSE06+D3 relaxation in a fixed cell for the elastic constants (3 atoms, 432 k-points, 3 steps): 2.9 min on 16 vCPUs (AMD EPYC)", "time_is_shared_with": ["HSE06+D3, Reuss's bound, as under hydrostatic pressure"], "notes_on_the_results": {"notes": ["With 500 k-points on the coarse mesh in place of 432, the bulk and shear moduli are 40.7 and 18.4 GPa, and single strains' stiffnesses move by up to 1%."]}}, {"method": "HSE06+D3, Reuss's bound, as under hydrostatic pressure", "program": "our DFT code", "structure_from": "HSE06+D3", "calculation": "small strains in HSE06", "notes": ["Our DFT code strained the relaxed crystal in HSE06+D3. Its stresses are corrected for a coarse k-mesh by runs of r²SCAN+rVV10."], "values": {"bulk modulus": 38.5}, "minus_measured": {"bulk modulus": -6.5}, "vCPU_hours": 4.7, "longest_run": "Our DFT code, HSE06+D3 relaxation in a fixed cell for the elastic constants (3 atoms, 432 k-points, 3 steps): 2.9 min on 16 vCPUs (AMD EPYC)", "time_is_shared_with": ["HSE06+D3, Hill's mean"], "notes_on_the_results": {"notes": ["With 500 k-points on the coarse mesh in place of 432, the bulk and shear moduli are 40.7 and 18.4 GPa, and single strains' stiffnesses move by up to 1%."]}}, {"method": "HSEsol, Hill's mean", "program": "our DFT code", "structure_from": "HSEsol", "calculation": "small strains in a hybrid", "notes": ["Our DFT code strained the relaxed crystal in HSEsol. Its stresses are corrected for a coarse k-mesh by runs of r²SCAN."], "values": {"bulk modulus": 37.6}, "minus_measured": {"bulk modulus": -7.4}, "vCPU_hours": 3.4, "longest_run": "Our DFT code, HSEsol relaxation in a fixed cell for the elastic constants (3 atoms, 432 k-points, 3 steps): 92 s on 16 vCPUs (AMD EPYC)", "time_is_shared_with": ["HSEsol, Reuss's bound, as under hydrostatic pressure"], "notes_on_the_results": {"notes": ["With 500 k-points on the coarse mesh in place of 432, the bulk and shear moduli are 37.6 and 16.3 GPa, and single strains' stiffnesses move by up to 1%."]}}, {"method": "HSEsol, Reuss's bound, as under hydrostatic pressure", "program": "our DFT code", "structure_from": "HSEsol", "calculation": "small strains in a hybrid", "notes": ["Our DFT code strained the relaxed crystal in HSEsol. Its stresses are corrected for a coarse k-mesh by runs of r²SCAN."], "values": {"bulk modulus": 34.8}, "minus_measured": {"bulk modulus": -10.2}, "vCPU_hours": 3.4, "longest_run": "Our DFT code, HSEsol relaxation in a fixed cell for the elastic constants (3 atoms, 432 k-points, 3 steps): 92 s on 16 vCPUs (AMD EPYC)", "time_is_shared_with": ["HSEsol, Hill's mean"], "notes_on_the_results": {"notes": ["With 500 k-points on the coarse mesh in place of 432, the bulk and shear moduli are 37.6 and 16.3 GPa, and single strains' stiffnesses move by up to 1%."]}}, {"method": "PBE0, Hill's mean", "program": "our DFT code", "structure_from": "PBE0", "calculation": "small strains in a hybrid", "notes": ["Our DFT code strained the relaxed crystal in PBE0. Its stresses are corrected for a coarse k-mesh by runs of r²SCAN."], "values": {"bulk modulus": 36.4}, "minus_measured": {"bulk modulus": -8.6}, "vCPU_hours": 5.0, "longest_run": "Our DFT code, PBE0 relaxation in a fixed cell for the elastic constants (3 atoms, 432 k-points, 3 steps): 3.8 min on 16 vCPUs (AMD EPYC)", "time_is_shared_with": ["PBE0, Reuss's bound, as under hydrostatic pressure"], "notes_on_the_results": {"notes": ["With 500 k-points on the coarse mesh in place of 432, the bulk and shear moduli are 36.4 and 15.8 GPa, and single strains' stiffnesses move by up to 3%."]}}, {"method": "PBE0, Reuss's bound, as under hydrostatic pressure", "program": "our DFT code", "structure_from": "PBE0", "calculation": "small strains in a hybrid", "notes": ["Our DFT code strained the relaxed crystal in PBE0. Its stresses are corrected for a coarse k-mesh by runs of r²SCAN."], "values": {"bulk modulus": 33.6}, "minus_measured": {"bulk modulus": -11.4}, "vCPU_hours": 5.0, "longest_run": "Our DFT code, PBE0 relaxation in a fixed cell for the elastic constants (3 atoms, 432 k-points, 3 steps): 3.8 min on 16 vCPUs (AMD EPYC)", "time_is_shared_with": ["PBE0, Hill's mean"], "notes_on_the_results": {"notes": ["With 500 k-points on the coarse mesh in place of 432, the bulk and shear moduli are 36.4 and 15.8 GPa, and single strains' stiffnesses move by up to 3%."]}}, {"method": "r²SCAN0, Hill's mean", "program": "our DFT code", "structure_from": "r²SCAN0", "calculation": "small strains in a hybrid", "notes": ["Our DFT code strained the relaxed crystal in r²SCAN0. Its stresses are corrected for a coarse k-mesh by runs of r²SCAN."], "values": {"bulk modulus": 37.4}, "minus_measured": {"bulk modulus": -7.6}, "vCPU_hours": 4.8, "longest_run": "Our DFT code, r²SCAN0 relaxation in a fixed cell for the elastic constants (3 atoms, 432 k-points, 3 steps): 2.6 min on 16 vCPUs (AMD EPYC)", "time_is_shared_with": ["r²SCAN0, Reuss's bound, as under hydrostatic pressure"], "notes_on_the_results": {"notes": ["With 500 k-points on the coarse mesh in place of 432, the bulk and shear moduli are 37.4 and 16.1 GPa, and single strains' stiffnesses move by up to 3%."]}}, {"method": "r²SCAN0, Reuss's bound, as under hydrostatic pressure", "program": "our DFT code", "structure_from": "r²SCAN0", "calculation": "small strains in a hybrid", "notes": ["Our DFT code strained the relaxed crystal in r²SCAN0. Its stresses are corrected for a coarse k-mesh by runs of r²SCAN."], "values": {"bulk modulus": 34.6}, "minus_measured": {"bulk modulus": -10.4}, "vCPU_hours": 4.8, "longest_run": "Our DFT code, r²SCAN0 relaxation in a fixed cell for the elastic constants (3 atoms, 432 k-points, 3 steps): 2.6 min on 16 vCPUs (AMD EPYC)", "time_is_shared_with": ["r²SCAN0, Hill's mean"], "notes_on_the_results": {"notes": ["With 500 k-points on the coarse mesh in place of 432, the bulk and shear moduli are 37.4 and 16.1 GPa, and single strains' stiffnesses move by up to 3%."]}}, {"method": "r²SCANh, Hill's mean", "program": "our DFT code", "structure_from": "r²SCANh", "calculation": "small strains in a hybrid", "notes": ["Our DFT code strained the relaxed crystal in r²SCANh. Its stresses are corrected for a coarse k-mesh by runs of r²SCAN."], "values": {"bulk modulus": 36.9}, "minus_measured": {"bulk modulus": -8.1}, "vCPU_hours": 4.5, "longest_run": "Our DFT code, r²SCANh relaxation in a fixed cell for the elastic constants (3 atoms, 432 k-points, 3 steps): 2.6 min on 16 vCPUs (AMD EPYC)", "time_is_shared_with": ["r²SCANh, Reuss's bound, as under hydrostatic pressure"], "notes_on_the_results": {"notes": ["With 500 k-points on the coarse mesh in place of 432, the bulk and shear moduli are 36.9 and 16.1 GPa, and single strains' stiffnesses move by up to 1%."]}}, {"method": "r²SCANh, Reuss's bound, as under hydrostatic pressure", "program": "our DFT code", "structure_from": "r²SCANh", "calculation": "small strains in a hybrid", "notes": ["Our DFT code strained the relaxed crystal in r²SCANh. Its stresses are corrected for a coarse k-mesh by runs of r²SCAN."], "values": {"bulk modulus": 34.2}, "minus_measured": {"bulk modulus": -10.8}, "vCPU_hours": 4.5, "longest_run": "Our DFT code, r²SCANh relaxation in a fixed cell for the elastic constants (3 atoms, 432 k-points, 3 steps): 2.6 min on 16 vCPUs (AMD EPYC)", "time_is_shared_with": ["r²SCANh, Hill's mean"], "notes_on_the_results": {"notes": ["With 500 k-points on the coarse mesh in place of 432, the bulk and shear moduli are 36.9 and 16.1 GPa, and single strains' stiffnesses move by up to 1%."]}}]}, "without_a_value": [{"methods": ["AFQMC on the volume"], "why": "Our set-up doesn't run it: As it's set up here, AFQMC walks closed shells at one k-point, so it takes only an insulator without moments, and this crystal isn't one."}, {"methods": ["quasi-harmonic phonons (functional: PBEsol)"], "why": "Our set-up doesn't run it: A crystal of layers, chains or molecules needs r2SCAN for its expansion, since that comes with the dispersion that holds them together."}, {"methods": ["quasi-harmonic phonons in a learned potential (potential: PET-MAD)", "quasi-harmonic phonons in a learned potential (potential: PET-OMAD)", "quasi-harmonic phonons in a learned potential (potential: PET-OMat)"], "why": "Our set-up doesn't run it: These potentials have no dispersion, so they give no expansion for a crystal of layers, chains or molecules."}, {"methods": ["the RPA on the bulk modulus"], "why": "It gave no result. This crystal is soft and has little or no gap, for which VASP's energies are too unsure here, so it would be run in our DFT code. Its atoms lie too far apart for that program's RPA to take it without a gap."}]}